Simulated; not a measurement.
{"formula": "K3B6O10Cl", "space_group": "R3m", "property": "cell", "units": {"volume": "Å³ per atom", "a": "Å", "c": "Å"}, "notes": ["The measured volume is a single paper's, mostly at room temperature, and other papers' can differ from it by 1 or 2%.", "A calculated cell leaves out zero-point and thermal expansion, unless its method names them.", "The starting structure is a measured one from the Crystallography Open Database, with 20 atoms in the primitive cell.", "A method without structure_from relaxed the crystal itself. Its time sums all of its runs on this crystal, with any search of magnetic orders. A method with structure_from starts from that ground state, whose runs its time leaves out, and so does one with relaxed_again_from, which then relaxes the crystal by its own method. Runs on elements and free atoms, which many crystals share, are mostly left out too. Machines differ, so like runs' times can differ severalfold. K-points are counted before symmetry."], "measured": [{"quantity": "volume", "value": 12.91, "conditions": "at an unlisted temperature", "source": "Wu et al., Journal of the American Chemical Society, 2011; COD 4106144"}, {"quantity": "a", "value": 10.062, "conditions": "at an unlisted temperature", "source": "Wu et al., Journal of the American Chemical Society, 2011; COD 4106144"}, {"quantity": "c", "value": 8.836, "conditions": "at an unlisted temperature", "source": "Wu et al., Journal of the American Chemical Society, 2011; COD 4106144"}], "calculated": {"the local density approximation": [{"method": "LDA", "program": "our DFT code", "values": {"volume": 12.39, "a": 9.938, "c": 8.692}, "minus_measured": {"volume": -0.52, "a": -0.124, "c": -0.144}, "volume_above_measured_percent": -4.0, "vCPU_hours": 0.054, "longest_run": "Our DFT code, LDA single point with band energies (20 atoms, 54 k-points, bands at 50 k-points): 12 s on 4 vCPUs (AMD EPYC)"}], "GGAs": [{"method": "AM05", "program": "VASP 6.6.1", "values": {"volume": 13.29, "a": 10.103, "c": 9.023}, "minus_measured": {"volume": 0.38, "a": 0.041, "c": 0.187}, "volume_above_measured_percent": 2.9}, {"method": "BLYP", "program": "our DFT code", "values": {"volume": 13.86, "a": 10.223, "c": 9.19}, "minus_measured": {"volume": 0.95, "a": 0.161, "c": 0.354}, "volume_above_measured_percent": 7.4, "vCPU_hours": 0.057, "longest_run": "Our DFT code, BLYP single point (20 atoms, 175 k-points): 12 s on 4 vCPUs (AMD EPYC)"}, {"method": "PBE", "program": "VASP 6.6.1", "values": {"volume": 13.52, "a": 10.164, "c": 9.069}, "minus_measured": {"volume": 0.61, "a": 0.102, "c": 0.233}, "volume_above_measured_percent": 4.7}, {"method": "PBE", "program": "our DFT code", "values": {"volume": 13.53, "a": 10.159, "c": 9.083}, "minus_measured": {"volume": 0.62, "a": 0.097, "c": 0.247}, "volume_above_measured_percent": 4.8, "vCPU_hours": 0.056, "longest_run": "Our DFT code, PBE single point (20 atoms, 175 k-points): 12 s on 4 vCPUs (AMD EPYC)"}, {"method": "PBEsol", "program": "our DFT code", "values": {"volume": 13.02, "a": 10.062, "c": 8.911}, "minus_measured": {"volume": 0.11, "a": 0.0, "c": 0.075}, "volume_above_measured_percent": 0.8, "vCPU_hours": 0.052, "longest_run": "Our DFT code, PBEsol single point (20 atoms, 160 k-points): 11 s on 4 vCPUs (AMD EPYC)"}, {"method": "PBEsol", "program": "VASP 6.6.1", "values": {"volume": 13.02, "a": 10.068, "c": 8.9}, "minus_measured": {"volume": 0.11, "a": 0.006, "c": 0.064}, "volume_above_measured_percent": 0.8}, {"method": "revPBE", "program": "our DFT code", "values": {"volume": 14.03, "a": 10.249, "c": 9.252}, "minus_measured": {"volume": 1.12, "a": 0.187, "c": 0.416}, "volume_above_measured_percent": 8.6, "vCPU_hours": 0.058, "longest_run": "Our DFT code, revPBE relaxation (20 atoms, 54 k-points, 8 steps): 12 s on 4 vCPUs (AMD EPYC)"}, {"method": "RPBE", "program": "our DFT code", "values": {"volume": 14.14, "a": 10.272, "c": 9.284}, "minus_measured": {"volume": 1.23, "a": 0.21, "c": 0.448}, "volume_above_measured_percent": 9.5, "vCPU_hours": 0.059, "longest_run": "Our DFT code, RPBE relaxation (20 atoms, 54 k-points, 9 steps): 14 s on 4 vCPUs (AMD EPYC)"}], "GGAs with dispersion forces": [{"method": "BEEF-vdW", "program": "VASP 6.6.1", "values": {"volume": 13.59, "a": 10.204, "c": 9.041}, "minus_measured": {"volume": 0.68, "a": 0.142, "c": 0.205}, "volume_above_measured_percent": 5.2}, {"method": "optB86b-vdW", "program": "VASP 6.6.1", "values": {"volume": 13.0, "a": 10.1, "c": 8.832}, "minus_measured": {"volume": 0.09, "a": 0.038, "c": -0.004}, "volume_above_measured_percent": 0.7}, {"method": "optB88-vdW", "program": "VASP 6.6.1", "values": {"volume": 13.01, "a": 10.105, "c": 8.826}, "minus_measured": {"volume": 0.1, "a": 0.043, "c": -0.01}, "volume_above_measured_percent": 0.7}, {"method": "PBE+D3", "program": "our DFT code", "values": {"volume": 13.12, "a": 10.11, "c": 8.893}, "minus_measured": {"volume": 0.21, "a": 0.048, "c": 0.057}, "volume_above_measured_percent": 1.6, "vCPU_hours": 0.054, "longest_run": "Our DFT code, PBE+D3 single point (20 atoms, 160 k-points): 12 s on 4 vCPUs (AMD EPYC)"}, {"method": "rev-vdW-DF2", "program": "VASP 6.6.1", "values": {"volume": 13.04, "a": 10.098, "c": 8.858}, "minus_measured": {"volume": 0.13, "a": 0.036, "c": 0.022}, "volume_above_measured_percent": 1.0}, {"method": "revPBE+D3", "program": "our DFT code", "values": {"volume": 13.23, "a": 10.161, "c": 8.875}, "minus_measured": {"volume": 0.32, "a": 0.099, "c": 0.039}, "volume_above_measured_percent": 2.4, "vCPU_hours": 0.057, "longest_run": "Our DFT code, revPBE+D3 single point (20 atoms, 160 k-points): 11 s on 4 vCPUs (AMD EPYC)"}, {"method": "rVV10", "program": "VASP 6.6.1", "values": {"volume": 13.1, "a": 10.128, "c": 8.851}, "minus_measured": {"volume": 0.19, "a": 0.066, "c": 0.015}, "volume_above_measured_percent": 1.5}, {"method": "vdW-DF-cx", "program": "VASP 6.6.1", "values": {"volume": 13.04, "a": 10.113, "c": 8.836}, "minus_measured": {"volume": 0.13, "a": 0.051, "c": 0.0}, "volume_above_measured_percent": 1.0}, {"method": "vdW-DF2", "program": "VASP 6.6.1", "values": {"volume": 13.54, "a": 10.22, "c": 8.98}, "minus_measured": {"volume": 0.63, "a": 0.158, "c": 0.144}, "volume_above_measured_percent": 4.8}, {"method": "vdW-DF3-opt2", "program": "VASP 6.6.1", "values": {"volume": 12.92, "a": 10.073, "c": 8.824}, "minus_measured": {"volume": 0.01, "a": 0.011, "c": -0.012}, "volume_above_measured_percent": 0.1}], "meta-GGAs": [{"method": "LAK", "program": "VASP 6.6.1", "values": {"volume": 12.91, "a": 10.068, "c": 8.826}, "minus_measured": {"volume": 0.0, "a": 0.006, "c": -0.01}, "volume_above_measured_percent": 0.0}, {"method": "MS2", "program": "VASP 6.6.1", "values": {"volume": 12.96, "a": 10.056, "c": 8.881}, "minus_measured": {"volume": 0.05, "a": -0.006, "c": 0.045}, "volume_above_measured_percent": 0.4}, {"method": "revTPSS", "program": "VASP 6.6.1", "values": {"volume": 13.32, "a": 10.126, "c": 9.003}, "minus_measured": {"volume": 0.41, "a": 0.064, "c": 0.167}, "volume_above_measured_percent": 3.2}, {"method": "r²SCAN", "program": "our DFT code", "values": {"volume": 12.98, "a": 10.073, "c": 8.86}, "minus_measured": {"volume": 0.07, "a": 0.011, "c": 0.024}, "volume_above_measured_percent": 0.5, "vCPU_hours": 0.088, "longest_run": "Our DFT code, r²SCAN single point (20 atoms, 54 k-points, spin-polarised): 14 s on 4 vCPUs (AMD EPYC)"}, {"method": "r²SCAN", "program": "VASP 6.6.1", "values": {"volume": 12.97, "a": 10.07, "c": 8.864}, "minus_measured": {"volume": 0.06, "a": 0.008, "c": 0.028}, "volume_above_measured_percent": 0.5}, {"method": "r²SCAN", "program": "ABINIT 10.8.3", "values": {"volume": 13.03, "a": 10.082, "c": 8.879}, "minus_measured": {"volume": 0.12, "a": 0.02, "c": 0.043}, "volume_above_measured_percent": 0.9}, {"method": "r²SCAN+D3", "program": "our DFT code", "values": {"volume": 12.8, "a": 10.049, "c": 8.781}, "minus_measured": {"volume": -0.11, "a": -0.013, "c": -0.055}, "volume_above_measured_percent": -0.9, "vCPU_hours": 0.12, "longest_run": "Our DFT code, r²SCAN+D3 single point (20 atoms, 54 k-points, spin-polarised): 14 s on 4 vCPUs (AMD EPYC)"}, {"method": "r²SCAN+D4", "program": "our DFT code", "values": {"volume": 12.85, "a": 10.054, "c": 8.805}, "minus_measured": {"volume": -0.06, "a": -0.008, "c": -0.031}, "volume_above_measured_percent": -0.5, "vCPU_hours": 0.1, "longest_run": "Our DFT code, r²SCAN+D4 single point (20 atoms, 54 k-points, spin-polarised): 14 s on 4 vCPUs (AMD EPYC)"}, {"method": "r²SCAN+rVV10", "program": "our DFT code", "values": {"volume": 12.75, "a": 10.049, "c": 8.748}, "minus_measured": {"volume": -0.16, "a": -0.013, "c": -0.088}, "volume_above_measured_percent": -1.2, "vCPU_hours": 0.19, "longest_run": "Our DFT code, r²SCAN+rVV10 single point with band energies (20 atoms, 54 k-points, bands at 44 k-points): 27 s on 16 vCPUs (AMD EPYC)"}, {"method": "SCAN", "program": "VASP 6.6.1", "values": {"volume": 12.84, "a": 10.041, "c": 8.824}, "minus_measured": {"volume": -0.07, "a": -0.021, "c": -0.012}, "volume_above_measured_percent": -0.6}], "hybrid functionals": [{"method": "B3LYP", "program": "our DFT code", "values": {"volume": 13.42, "a": 10.127, "c": 9.067}, "minus_measured": {"volume": 0.51, "a": 0.065, "c": 0.231}, "volume_above_measured_percent": 4.0, "vCPU_hours": 0.54, "longest_run": "Our DFT code, B3LYP relaxation (20 atoms, 3×3×3 k-mesh, 6 steps): 67 s on 16 vCPUs (Intel Xeon)"}, {"method": "HSE06", "program": "our DFT code", "values": {"volume": 13.14, "a": 10.071, "c": 8.978}, "minus_measured": {"volume": 0.23, "a": 0.009, "c": 0.142}, "volume_above_measured_percent": 1.8, "vCPU_hours": 0.35, "longest_run": "Our DFT code, HSE06 single point with band energies (20 atoms, 3×3×3 k-mesh, bands at 1 k-point): 33 s on 16 vCPUs (AMD EPYC)"}, {"method": "HSE06", "program": "VASP 6.6.1", "values": {"volume": 13.13, "a": 10.069, "c": 8.97}, "minus_measured": {"volume": 0.22, "a": 0.007, "c": 0.134}, "volume_above_measured_percent": 1.7}, {"method": "HSE06+D3", "program": "our DFT code", "values": {"volume": 12.72, "a": 10.017, "c": 8.783}, "minus_measured": {"volume": -0.19, "a": -0.045, "c": -0.053}, "volume_above_measured_percent": -1.5, "vCPU_hours": 0.58, "longest_run": "Our DFT code, HSE06+D3 relaxation (20 atoms, 3×3×3 k-mesh, 5 steps): 83 s on 16 vCPUs (Intel Xeon)"}, {"method": "HSEsol", "program": "our DFT code", "values": {"volume": 12.79, "a": 10.004, "c": 8.852}, "minus_measured": {"volume": -0.12, "a": -0.058, "c": 0.016}, "volume_above_measured_percent": -1.0, "vCPU_hours": 1.3, "longest_run": "Our DFT code, HSEsol relaxation (20 atoms, 3×3×3 k-mesh, 7 steps): 4.3 min on 16 vCPUs (AMD EPYC)"}, {"method": "PBE0", "program": "our DFT code", "values": {"volume": 13.13, "a": 10.07, "c": 8.973}, "minus_measured": {"volume": 0.22, "a": 0.008, "c": 0.137}, "volume_above_measured_percent": 1.7, "vCPU_hours": 0.33, "longest_run": "Our DFT code, PBE0 relaxation (20 atoms, 3×3×3 k-mesh, 5 steps): 25 s on 16 vCPUs (AMD EPYC)"}, {"method": "r²SCAN0", "program": "our DFT code", "values": {"volume": 12.8, "a": 10.021, "c": 8.831}, "minus_measured": {"volume": -0.11, "a": -0.041, "c": -0.005}, "volume_above_measured_percent": -0.9, "vCPU_hours": 0.31, "longest_run": "Our DFT code, r²SCAN0 relaxation (20 atoms, 3×3×3 k-mesh, 6 steps): 29 s on 16 vCPUs (AMD EPYC)"}, {"method": "r²SCANh", "program": "our DFT code", "values": {"volume": 12.91, "a": 10.052, "c": 8.852}, "minus_measured": {"volume": 0.0, "a": -0.01, "c": 0.016}, "volume_above_measured_percent": 0.0, "vCPU_hours": 0.52, "longest_run": "Our DFT code, r²SCANh relaxation (20 atoms, 3×3×3 k-mesh, 5 steps): 69 s on 16 vCPUs (AMD EPYC)"}]}, "without_a_value": [{"methods": ["r²SCAN-L in VASP"], "why": "Our set-up doesn't run it."}, {"methods": ["OFR2 in VASP"], "why": "Our set-up doesn't run it."}]}